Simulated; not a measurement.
{"formula": "LiNbO3", "space_group": "R3c", "property": "permittivity and refractive index", "units": {}, "notes": ["A static permittivity can change greatly with temperature where a phonon is soft.", "An index that is measured with visible or near-infrared light lies above its long-wavelength limit, and the more so the nearer the light is to the gap.", "The starting structure is a measured one from the Crystallography Open Database, with 10 atoms in the primitive cell.", "A method without structure_from relaxed the crystal itself. Its time sums all of its runs on this crystal, with any search of magnetic orders. A method with structure_from starts from that ground state, whose runs its time leaves out, and so does one with relaxed_again_from, which then relaxes the crystal by its own method. Runs on elements and free atoms, which many crystals share, are mostly left out too. Machines differ, so like runs' times can differ severalfold. K-points are counted before symmetry."], "notes_on_several_methods": [{"methods": ["B3LYP", "HSE06 in our DFT code, on the structure from HSE06", "HSE06+D3", "HSEsol", "PBE0", "r²SCAN0", "r²SCANh"], "note": "The force constants come from a coarser k-mesh than usual, and are corrected by the change that r²SCAN shows between the two."}], "measured": [{"quantity": "static permittivity along c", "value": 26.5, "conditions": "along c, at constant strain, at about 296 K, from the permittivity at constant stress, on a single crystal of nearly congruent composition", "source": "Kushibiki et al., Journal of Applied Physics, 2002"}, {"quantity": "static permittivity in the basal plane", "value": 45, "conditions": "in the basal plane, at constant strain, at about 296 K, from the permittivity at constant stress, on a single crystal of nearly congruent composition", "source": "Kushibiki et al., Journal of Applied Physics, 2002"}, {"quantity": "electronic permittivity along c", "value": 4.6, "conditions": "along c", "source": "quoted by Li et al., Scientific Reports, 2016"}, {"quantity": "refractive index along c", "value": 2.13, "conditions": "for light of 1,550 nm polarised along c", "source": "quoted by Zhu et al., arXiv:2102.11956, 2021"}, {"quantity": "refractive index in the basal plane", "value": 2.21, "conditions": "for light of 1,550 nm polarised in the basal plane", "source": "quoted by Zhu et al., arXiv:2102.11956, 2021"}], "calculated": {"the local density approximation": [{"method": "LDA", "program": "our DFT code", "structure_from": "LDA", "calculation": "the dielectric response", "qualified_as": {"refractive index along c": "of the electrons alone, at long wavelengths; not at the measured wavelength", "refractive index in the basal plane": "of the electrons alone, at long wavelengths; not at the measured wavelength"}, "values": {"static permittivity along c": 30.3, "static permittivity in the basal plane": 44.1, "electronic permittivity along c": 5.51, "refractive index along c": 2.35, "refractive index in the basal plane": 2.36}, "minus_measured": {"static permittivity along c": 3.8, "static permittivity in the basal plane": -0.9, "electronic permittivity along c": 0.91}, "vCPU_hours": 0.071, "longest_run": "Our DFT code, LDA DFPT Γ-point phonons, permittivity and Born charges with their ground state (10 atoms, 108 k-points, 144-point k-mesh for the field's response in a reduced basis): 64 s on 4 vCPUs (AMD EPYC)"}], "GGAs": [{"method": "BLYP", "program": "our DFT code", "structure_from": "BLYP", "calculation": "the dielectric response", "qualified_as": {"refractive index along c": "of the electrons alone, at long wavelengths; not at the measured wavelength", "refractive index in the basal plane": "of the electrons alone, at long wavelengths; not at the measured wavelength"}, "values": {"static permittivity along c": 25.6, "static permittivity in the basal plane": 44.9, "electronic permittivity along c": 4.94, "refractive index along c": 2.22, "refractive index in the basal plane": 2.29}, "minus_measured": {"static permittivity along c": -0.9, "static permittivity in the basal plane": -0.1, "electronic permittivity along c": 0.34}, "vCPU_hours": 0.11, "longest_run": "Our DFT code, BLYP DFPT Γ-point phonons, permittivity and Born charges with their ground state (10 atoms, 108 k-points, 144-point k-mesh for the field's response in a reduced basis): 97 s on 4 vCPUs (AMD EPYC)"}, {"method": "PBE", "program": "our DFT code", "structure_from": "PBE", "calculation": "the dielectric response", "qualified_as": {"refractive index along c": "of the electrons alone, at long wavelengths; not at the measured wavelength", "refractive index in the basal plane": "of the electrons alone, at long wavelengths; not at the measured wavelength"}, "values": {"static permittivity along c": 24.8, "static permittivity in the basal plane": 42.5, "electronic permittivity along c": 5.03, "refractive index along c": 2.24, "refractive index in the basal plane": 2.31}, "minus_measured": {"static permittivity along c": -1.7, "static permittivity in the basal plane": -2.5, "electronic permittivity along c": 0.43}, "vCPU_hours": 0.11, "longest_run": "Our DFT code, PBE DFPT Γ-point phonons, permittivity and Born charges with their ground state (10 atoms, 108 k-points, 144-point k-mesh for the field's response in a reduced basis): 1.7 min on 4 vCPUs (AMD EPYC)"}, {"method": "PBEsol", "program": "our DFT code", "structure_from": "PBEsol", "calculation": "the dielectric response", "qualified_as": {"refractive index along c": "of the electrons alone, at long wavelengths; not at the measured wavelength", "refractive index in the basal plane": "of the electrons alone, at long wavelengths; not at the measured wavelength"}, "values": {"static permittivity along c": 27.9, "static permittivity in the basal plane": 44.0, "electronic permittivity along c": 5.33, "refractive index along c": 2.31, "refractive index in the basal plane": 2.35}, "minus_measured": {"static permittivity along c": 1.4, "static permittivity in the basal plane": -1.0, "electronic permittivity along c": 0.73}, "vCPU_hours": 0.12, "longest_run": "Our DFT code, PBEsol DFPT Γ-point phonons, permittivity and Born charges with their ground state (10 atoms, 108 k-points, 144-point k-mesh for the field's response in a reduced basis): 1.7 min on 4 vCPUs (AMD EPYC)"}, {"method": "PBEsol", "program": "our DFT code", "structure_from": "r²SCAN", "calculation": "the electrons' response", "qualified_as": {"electronic permittivity along c": "on the structure from r²SCAN", "refractive index along c": "on the structure from r²SCAN, of the electrons alone, at long wavelengths; not at the measured wavelength", "refractive index in the basal plane": "on the structure from r²SCAN, of the electrons alone, at long wavelengths; not at the measured wavelength"}, "values": {"electronic permittivity along c": 5.19, "refractive index along c": 2.28, "refractive index in the basal plane": 2.33}, "minus_measured": {"electronic permittivity along c": 0.59}, "vCPU_hours": 0.11, "longest_run": "Our DFT code, PBEsol DFPT permittivity and Born charges with their ground state (10 atoms, 108 k-points, 144-point k-mesh for the field's response in a reduced basis): 99 s on 4 vCPUs (Intel Xeon)"}, {"method": "revPBE", "program": "our DFT code", "structure_from": "revPBE", "calculation": "the dielectric response", "qualified_as": {"refractive index along c": "of the electrons alone, at long wavelengths; not at the measured wavelength", "refractive index in the basal plane": "of the electrons alone, at long wavelengths; not at the measured wavelength"}, "values": {"static permittivity along c": 22.4, "static permittivity in the basal plane": 40.8, "electronic permittivity along c": 4.83, "refractive index along c": 2.2, "refractive index in the basal plane": 2.28}, "minus_measured": {"static permittivity along c": -4.1, "static permittivity in the basal plane": -4.2, "electronic permittivity along c": 0.23}, "vCPU_hours": 0.098, "longest_run": "Our DFT code, revPBE DFPT Γ-point phonons, permittivity and Born charges with their ground state (10 atoms, 108 k-points, 144-point k-mesh for the field's response in a reduced basis): 88 s on 4 vCPUs (AMD EPYC)"}, {"method": "RPBE", "program": "our DFT code", "structure_from": "RPBE", "calculation": "the dielectric response", "qualified_as": {"refractive index along c": "of the electrons alone, at long wavelengths; not at the measured wavelength", "refractive index in the basal plane": "of the electrons alone, at long wavelengths; not at the measured wavelength"}, "values": {"static permittivity along c": 21.3, "static permittivity in the basal plane": 39.8, "electronic permittivity along c": 4.75, "refractive index along c": 2.18, "refractive index in the basal plane": 2.27}, "minus_measured": {"static permittivity along c": -5.2, "static permittivity in the basal plane": -5.2, "electronic permittivity along c": 0.15}, "vCPU_hours": 0.099, "longest_run": "Our DFT code, RPBE DFPT Γ-point phonons, permittivity and Born charges with their ground state (10 atoms, 108 k-points, 144-point k-mesh for the field's response in a reduced basis): 89 s on 4 vCPUs (AMD EPYC)"}], "GGAs with dispersion forces": [{"method": "PBE+D3", "program": "our DFT code", "structure_from": "PBE+D3", "calculation": "the dielectric response", "qualified_as": {"refractive index along c": "of the electrons alone, at long wavelengths; not at the measured wavelength", "refractive index in the basal plane": "of the electrons alone, at long wavelengths; not at the measured wavelength"}, "values": {"static permittivity along c": 26.2, "static permittivity in the basal plane": 42.0, "electronic permittivity along c": 5.18, "refractive index along c": 2.28, "refractive index in the basal plane": 2.33}, "minus_measured": {"static permittivity along c": -0.3, "static permittivity in the basal plane": -3.0, "electronic permittivity along c": 0.58}, "vCPU_hours": 0.11, "longest_run": "Our DFT code, PBE+D3 DFPT Γ-point phonons, permittivity and Born charges with their ground state (10 atoms, 108 k-points, 144-point k-mesh for the field's response in a reduced basis): 99 s on 4 vCPUs (AMD EPYC)"}, {"method": "revPBE+D3", "program": "our DFT code", "structure_from": "revPBE+D3", "calculation": "the dielectric response", "qualified_as": {"refractive index along c": "of the electrons alone, at long wavelengths; not at the measured wavelength", "refractive index in the basal plane": "of the electrons alone, at long wavelengths; not at the measured wavelength"}, "values": {"static permittivity along c": 25.2, "static permittivity in the basal plane": 39.9, "electronic permittivity along c": 5.11, "refractive index along c": 2.26, "refractive index in the basal plane": 2.32}, "minus_measured": {"static permittivity along c": -1.3, "static permittivity in the basal plane": -5.1, "electronic permittivity along c": 0.51}, "vCPU_hours": 0.082, "longest_run": "Our DFT code, revPBE+D3 DFPT Γ-point phonons, permittivity and Born charges with their ground state (10 atoms, 108 k-points, 144-point k-mesh for the field's response in a reduced basis): 74 s on 4 vCPUs (AMD EPYC)"}], "meta-GGAs": [{"method": "r²SCAN", "program": "our DFT code", "structure_from": "r²SCAN", "calculation": "the dielectric response", "qualified_as": {"refractive index along c": "of the electrons alone, at long wavelengths; not at the measured wavelength", "refractive index in the basal plane": "of the electrons alone, at long wavelengths; not at the measured wavelength"}, "values": {"static permittivity along c": 24.2, "static permittivity in the basal plane": 39.4, "electronic permittivity along c": 4.73, "refractive index along c": 2.18, "refractive index in the basal plane": 2.23}, "minus_measured": {"static permittivity along c": -2.3, "static permittivity in the basal plane": -5.6, "electronic permittivity along c": 0.13}, "vCPU_hours": 0.31, "longest_run": "Our DFT code, r²SCAN DFPT Γ-point phonons, permittivity and Born charges with their ground state (10 atoms, 108 k-points, 144-point k-mesh for the field's response in a reduced basis, 600-point k-mesh for the sum of the electric susceptibility): 69 s on 16 vCPUs (AMD EPYC)"}, {"method": "r²SCAN", "program": "VASP 6.6.1", "structure_from": "r²SCAN", "calculation": "the dielectric response", "qualified_as": {"refractive index along c": "of the electrons alone, at long wavelengths; not at the measured wavelength", "refractive index in the basal plane": "of the electrons alone, at long wavelengths; not at the measured wavelength"}, "notes": ["VASP calculated the response to a field from finite fields, and the vibrations at Γ from displacements in r²SCAN, for the crystal as our DFT code relaxed it."], "values": {"static permittivity along c": 24.0, "static permittivity in the basal plane": 38.4, "electronic permittivity along c": 4.7, "refractive index along c": 2.17, "refractive index in the basal plane": 2.23}, "minus_measured": {"static permittivity along c": -2.5, "static permittivity in the basal plane": -6.6, "electronic permittivity along c": 0.1}}, {"method": "r²SCAN", "program": "our DFT code", "structure_from": "r²SCAN+rVV10", "calculation": "the dielectric response", "qualified_as": {"refractive index along c": "of the electrons alone, at long wavelengths; not at the measured wavelength", "refractive index in the basal plane": "of the electrons alone, at long wavelengths; not at the measured wavelength"}, "values": {"electronic permittivity along c": 4.78, "refractive index along c": 2.19, "refractive index in the basal plane": 2.24}, "minus_measured": {"electronic permittivity along c": 0.18}, "vCPU_hours": 1.9, "longest_run": "Our DFT code, r²SCAN+rVV10 finite-difference Γ-point phonons with their ground state (10 atoms, 108 k-points): 6.8 min on 16 vCPUs (AMD EPYC)", "time_is_shared_with": ["r²SCAN+rVV10"]}, {"method": "r²SCAN", "program": "our DFT code", "structure_from": "r²SCAN+D4", "calculation": "the dielectric response", "qualified_as": {"refractive index along c": "of the electrons alone, at long wavelengths; not at the measured wavelength", "refractive index in the basal plane": "of the electrons alone, at long wavelengths; not at the measured wavelength"}, "values": {"electronic permittivity along c": 4.76, "refractive index along c": 2.18, "refractive index in the basal plane": 2.24}, "minus_measured": {"electronic permittivity along c": 0.16}, "vCPU_hours": 0.51, "longest_run": "Our DFT code, r²SCAN DFPT permittivity and Born charges with their ground state (10 atoms, 108 k-points, 144-point k-mesh for the field's response in a reduced basis): 2.9 min on 4 vCPUs (Intel Xeon)", "time_is_shared_with": ["r²SCAN+D4"]}, {"method": "r²SCAN with independent particles and r²SCAN's gap", "program": "our DFT code", "structure_from": "r²SCAN", "calculation": "an absorption spectrum", "qualified_as": {"electronic permittivity": "a mean over directions"}, "values": {"electronic permittivity": 5.2}, "vCPU_hours": 0.15, "longest_run": "Our DFT code, r²SCAN single point with independent-particle optics (10 atoms, 196 k-points, 36 empty bands): 2.0 min on 4 vCPUs (AMD EPYC)", "time_is_shared_with": ["r²SCAN with independent particles and r²SCAN's gap, at 589 nm", "r²SCAN with independent particles and r²SCAN's gap, at long wavelengths"]}, {"method": "r²SCAN with independent particles and r²SCAN's gap, at 589 nm", "program": "our DFT code", "structure_from": "r²SCAN", "calculation": "an absorption spectrum", "qualified_as": {"refractive index": "a mean over directions; not at the measured wavelength"}, "values": {"refractive index": 2.38}, "vCPU_hours": 0.15, "longest_run": "Our DFT code, r²SCAN single point with independent-particle optics (10 atoms, 196 k-points, 36 empty bands): 2.0 min on 4 vCPUs (AMD EPYC)", "time_is_shared_with": ["r²SCAN with independent particles and r²SCAN's gap", "r²SCAN with independent particles and r²SCAN's gap, at long wavelengths"]}, {"method": "r²SCAN with independent particles and r²SCAN's gap, at long wavelengths", "program": "our DFT code", "structure_from": "r²SCAN", "calculation": "an absorption spectrum", "qualified_as": {"refractive index": "a mean over directions; not at the measured wavelength"}, "values": {"refractive index": 2.28}, "vCPU_hours": 0.15, "longest_run": "Our DFT code, r²SCAN single point with independent-particle optics (10 atoms, 196 k-points, 36 empty bands): 2.0 min on 4 vCPUs (AMD EPYC)", "time_is_shared_with": ["r²SCAN with independent particles and r²SCAN's gap", "r²SCAN with independent particles and r²SCAN's gap, at 589 nm"]}, {"method": "r²SCAN+D3", "program": "our DFT code", "structure_from": "r²SCAN+D3", "calculation": "the dielectric response", "qualified_as": {"refractive index along c": "of the electrons alone, at long wavelengths; not at the measured wavelength", "refractive index in the basal plane": "of the electrons alone, at long wavelengths; not at the measured wavelength"}, "values": {"static permittivity along c": 24.6, "static permittivity in the basal plane": 38.9, "electronic permittivity along c": 4.78, "refractive index along c": 2.19, "refractive index in the basal plane": 2.24}, "minus_measured": {"static permittivity along c": -1.9, "static permittivity in the basal plane": -6.1, "electronic permittivity along c": 0.18}, "vCPU_hours": 0.38, "longest_run": "Our DFT code, r²SCAN+D3 DFPT Γ-point phonons, permittivity and Born charges with their ground state (10 atoms, 108 k-points, 144-point k-mesh for the field's response in a reduced basis): 86 s on 16 vCPUs (AMD EPYC)"}, {"method": "r²SCAN+D4", "program": "our DFT code", "structure_from": "r²SCAN+D4", "calculation": "the dielectric response", "values": {"static permittivity along c": 24.7, "static permittivity in the basal plane": 39.4}, "minus_measured": {"static permittivity along c": -1.8, "static permittivity in the basal plane": -5.6}, "vCPU_hours": 0.51, "longest_run": "Our DFT code, r²SCAN DFPT permittivity and Born charges with their ground state (10 atoms, 108 k-points, 144-point k-mesh for the field's response in a reduced basis): 2.9 min on 4 vCPUs (Intel Xeon)", "time_is_shared_with": ["r²SCAN"]}, {"method": "r²SCAN+rVV10", "program": "our DFT code", "structure_from": "r²SCAN+rVV10", "calculation": "the dielectric response", "values": {"static permittivity along c": 24.6, "static permittivity in the basal plane": 38.7}, "minus_measured": {"static permittivity along c": -1.9, "static permittivity in the basal plane": -6.3}, "vCPU_hours": 1.9, "longest_run": "Our DFT code, r²SCAN+rVV10 finite-difference Γ-point phonons with their ground state (10 atoms, 108 k-points): 6.8 min on 16 vCPUs (AMD EPYC)", "time_is_shared_with": ["r²SCAN"]}], "hybrid functionals": [{"method": "B3LYP", "program": "our DFT code", "structure_from": "B3LYP", "calculation": "the dielectric response", "qualified_as": {"refractive index along c": "of the electrons alone, at long wavelengths; not at the measured wavelength", "refractive index in the basal plane": "of the electrons alone, at long wavelengths; not at the measured wavelength"}, "values": {"static permittivity along c": 23.6, "static permittivity in the basal plane": 43.2, "electronic permittivity along c": 4.34, "refractive index along c": 2.08, "refractive index in the basal plane": 2.15}, "minus_measured": {"static permittivity along c": -2.9, "static permittivity in the basal plane": -1.8, "electronic permittivity along c": -0.26}, "vCPU_hours": 2.3, "longest_run": "Our DFT code, B3LYP DFPT Γ-point phonons with their ground state (10 atoms, 4×4×4 k-mesh): 3.2 min on 16 vCPUs (AMD EPYC)"}, {"method": "HSE06", "program": "our DFT code", "structure_from": "HSE06", "calculation": "the dielectric response", "qualified_as": {"refractive index along c": "of the electrons alone, at long wavelengths; not at the measured wavelength", "refractive index in the basal plane": "of the electrons alone, at long wavelengths; not at the measured wavelength"}, "values": {"static permittivity along c": 23.0, "static permittivity in the basal plane": 41.3, "electronic permittivity along c": 4.35, "refractive index along c": 2.08, "refractive index in the basal plane": 2.15}, "minus_measured": {"static permittivity along c": -3.5, "static permittivity in the basal plane": -3.7, "electronic permittivity along c": -0.25}, "vCPU_hours": 2.0, "longest_run": "Our DFT code, HSE06 DFPT Γ-point phonons with their ground state (10 atoms, 4×4×4 k-mesh): 3.4 min on 16 vCPUs (AMD EPYC)"}, {"method": "HSE06", "program": "our DFT code", "structure_from": "r²SCAN", "calculation": "the electrons' response", "qualified_as": {"electronic permittivity along c": "on the structure from r²SCAN", "refractive index along c": "on the structure from r²SCAN, of the electrons alone, at long wavelengths; not at the measured wavelength", "refractive index in the basal plane": "on the structure from r²SCAN, of the electrons alone, at long wavelengths; not at the measured wavelength"}, "values": {"electronic permittivity along c": 4.4, "refractive index along c": 2.1, "refractive index in the basal plane": 2.16}, "minus_measured": {"electronic permittivity along c": -0.2}, "vCPU_hours": 1.2, "longest_run": "Our DFT code, HSE06 DFPT permittivity and Born charges with their ground state (10 atoms, 3×3×3 k-mesh, 4×4×4 k-mesh for the field's response in a reduced basis, 3×3×3 k-mesh for the exact exchange in that response): 4.4 min on 16 vCPUs (Intel Xeon)"}, {"method": "HSE06+D3", "program": "our DFT code", "structure_from": "HSE06+D3", "calculation": "the dielectric response", "qualified_as": {"refractive index along c": "of the electrons alone, at long wavelengths; not at the measured wavelength", "refractive index in the basal plane": "of the electrons alone, at long wavelengths; not at the measured wavelength"}, "values": {"static permittivity along c": 23.5, "static permittivity in the basal plane": 38.6, "electronic permittivity along c": 4.44, "refractive index along c": 2.11, "refractive index in the basal plane": 2.16}, "minus_measured": {"static permittivity along c": -3.0, "static permittivity in the basal plane": -6.4, "electronic permittivity along c": -0.16}, "vCPU_hours": 2.8, "longest_run": "Our DFT code, HSE06+D3 DFPT Γ-point phonons with their ground state (10 atoms, 4×4×4 k-mesh): 4.8 min on 16 vCPUs (Intel Xeon)"}, {"method": "HSEsol", "program": "our DFT code", "structure_from": "HSEsol", "calculation": "the dielectric response", "qualified_as": {"refractive index along c": "of the electrons alone, at long wavelengths; not at the measured wavelength", "refractive index in the basal plane": "of the electrons alone, at long wavelengths; not at the measured wavelength"}, "values": {"static permittivity along c": 24.3, "static permittivity in the basal plane": 40.6, "electronic permittivity along c": 4.48, "refractive index along c": 2.12, "refractive index in the basal plane": 2.17}, "minus_measured": {"static permittivity along c": -2.2, "static permittivity in the basal plane": -4.4, "electronic permittivity along c": -0.12}, "vCPU_hours": 2.2, "longest_run": "Our DFT code, HSEsol DFPT permittivity and Born charges with their ground state (10 atoms, 3×3×3 k-mesh, 4×4×4 k-mesh for the field's response in a reduced basis, 3×3×3 k-mesh for the exact exchange in that response): 4.2 min on 16 vCPUs (AMD EPYC)"}, {"method": "PBE0", "program": "our DFT code", "structure_from": "PBE0", "calculation": "the dielectric response", "qualified_as": {"refractive index along c": "of the electrons alone, at long wavelengths; not at the measured wavelength", "refractive index in the basal plane": "of the electrons alone, at long wavelengths; not at the measured wavelength"}, "values": {"static permittivity along c": 22.4, "static permittivity in the basal plane": 40.3, "electronic permittivity along c": 4.29, "refractive index along c": 2.07, "refractive index in the basal plane": 2.14}, "minus_measured": {"static permittivity along c": -4.1, "static permittivity in the basal plane": -4.7, "electronic permittivity along c": -0.31}, "vCPU_hours": 1.9, "longest_run": "Our DFT code, PBE0 DFPT Γ-point phonons with their ground state (10 atoms, 4×4×4 k-mesh): 3.3 min on 16 vCPUs (AMD EPYC)"}, {"method": "r²SCAN with independent particles and HSE06's gap", "program": "our DFT code", "structure_from": "r²SCAN", "calculation": "an absorption spectrum", "qualified_as": {"electronic permittivity": "a mean over directions"}, "values": {"electronic permittivity": 4.69}, "vCPU_hours": 0.42, "longest_run": "Our DFT code, r²SCAN single point with independent-particle optics (10 atoms, 196 k-points, 36 empty bands): 2.4 min on 4 vCPUs (Intel Xeon)", "time_is_shared_with": ["r²SCAN with independent particles and HSE06's gap, at 589 nm", "r²SCAN with independent particles and HSE06's gap, at long wavelengths"]}, {"method": "r²SCAN with independent particles and HSE06's gap, at 589 nm", "program": "our DFT code", "structure_from": "r²SCAN", "calculation": "an absorption spectrum", "qualified_as": {"refractive index": "a mean over directions; not at the measured wavelength"}, "values": {"refractive index": 2.23}, "vCPU_hours": 0.42, "longest_run": "Our DFT code, r²SCAN single point with independent-particle optics (10 atoms, 196 k-points, 36 empty bands): 2.4 min on 4 vCPUs (Intel Xeon)", "time_is_shared_with": ["r²SCAN with independent particles and HSE06's gap", "r²SCAN with independent particles and HSE06's gap, at long wavelengths"]}, {"method": "r²SCAN with independent particles and HSE06's gap, at long wavelengths", "program": "our DFT code", "structure_from": "r²SCAN", "calculation": "an absorption spectrum", "qualified_as": {"refractive index": "a mean over directions; not at the measured wavelength"}, "values": {"refractive index": 2.17}, "vCPU_hours": 0.42, "longest_run": "Our DFT code, r²SCAN single point with independent-particle optics (10 atoms, 196 k-points, 36 empty bands): 2.4 min on 4 vCPUs (Intel Xeon)", "time_is_shared_with": ["r²SCAN with independent particles and HSE06's gap", "r²SCAN with independent particles and HSE06's gap, at 589 nm"]}, {"method": "r²SCAN0", "program": "our DFT code", "structure_from": "r²SCAN0", "calculation": "the dielectric response", "qualified_as": {"refractive index along c": "of the electrons alone, at long wavelengths; not at the measured wavelength", "refractive index in the basal plane": "of the electrons alone, at long wavelengths; not at the measured wavelength"}, "values": {"static permittivity along c": 22.4, "static permittivity in the basal plane": 38.5, "electronic permittivity along c": 4.14, "refractive index along c": 2.04, "refractive index in the basal plane": 2.1}, "minus_measured": {"static permittivity along c": -4.1, "static permittivity in the basal plane": -6.5, "electronic permittivity along c": -0.46}, "vCPU_hours": 1.4, "longest_run": "Our DFT code, r²SCAN0 DFPT Γ-point phonons with their ground state (10 atoms, 4×4×4 k-mesh): 3.4 min on 16 vCPUs (AMD EPYC)"}, {"method": "r²SCANh", "program": "our DFT code", "structure_from": "r²SCANh", "calculation": "the dielectric response", "qualified_as": {"refractive index along c": "of the electrons alone, at long wavelengths; not at the measured wavelength", "refractive index in the basal plane": "of the electrons alone, at long wavelengths; not at the measured wavelength"}, "values": {"static permittivity along c": 23.3, "static permittivity in the basal plane": 39.0, "electronic permittivity along c": 4.46, "refractive index along c": 2.11, "refractive index in the basal plane": 2.17}, "minus_measured": {"static permittivity along c": -3.2, "static permittivity in the basal plane": -6.0, "electronic permittivity along c": -0.14}, "vCPU_hours": 3.1, "longest_run": "Our DFT code, r²SCANh DFPT permittivity and Born charges with their ground state (10 atoms, 108 k-points): 4.8 min on 16 vCPUs (Intel Xeon)"}], "GW and the Bethe–Salpeter equation": [{"method": "r²SCAN with independent particles and G₀W₀'s gap", "program": "our DFT code", "structure_from": "r²SCAN", "calculation": "an absorption spectrum", "qualified_as": {"electronic permittivity": "a mean over directions"}, "values": {"electronic permittivity": 4.56}, "vCPU_hours": 1.1, "longest_run": "Our DFT code, G₀W₀@r²SCAN quasiparticle energies with their ground state (10 atoms, 4×4×4 k-mesh, 274 bands, 100 eV screening cutoff): 4.7 min on 4 vCPUs (AMD EPYC)", "time_is_shared_with": ["r²SCAN with independent particles and G₀W₀'s gap, at 589 nm", "r²SCAN with independent particles and G₀W₀'s gap, at long wavelengths"]}, {"method": "r²SCAN with independent particles and G₀W₀'s gap, at 589 nm", "program": "our DFT code", "structure_from": "r²SCAN", "calculation": "an absorption spectrum", "qualified_as": {"refractive index": "a mean over directions; not at the measured wavelength"}, "notes": ["A shift to G₀W₀'s gap, with no excitons to draw the absorption back down, tends to make the index and its dispersion too low, most where the gap is wide."], "values": {"refractive index": 2.19}, "vCPU_hours": 1.1, "longest_run": "Our DFT code, G₀W₀@r²SCAN quasiparticle energies with their ground state (10 atoms, 4×4×4 k-mesh, 274 bands, 100 eV screening cutoff): 4.7 min on 4 vCPUs (AMD EPYC)", "time_is_shared_with": ["r²SCAN with independent particles and G₀W₀'s gap", "r²SCAN with independent particles and G₀W₀'s gap, at long wavelengths"]}, {"method": "r²SCAN with independent particles and G₀W₀'s gap, at long wavelengths", "program": "our DFT code", "structure_from": "r²SCAN", "calculation": "an absorption spectrum", "qualified_as": {"refractive index": "a mean over directions; not at the measured wavelength"}, "notes": ["A shift to G₀W₀'s gap, with no excitons to draw the absorption back down, tends to make the index and its dispersion too low, most where the gap is wide."], "values": {"refractive index": 2.13}, "vCPU_hours": 1.1, "longest_run": "Our DFT code, G₀W₀@r²SCAN quasiparticle energies with their ground state (10 atoms, 4×4×4 k-mesh, 274 bands, 100 eV screening cutoff): 4.7 min on 4 vCPUs (AMD EPYC)", "time_is_shared_with": ["r²SCAN with independent particles and G₀W₀'s gap", "r²SCAN with independent particles and G₀W₀'s gap, at 589 nm"]}]}}